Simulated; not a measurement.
{"formula": "TmAu", "space_group": "Pm-3m", "property": "cell", "units": {"volume": "Å³ per atom", "a": "Å"}, "notes": ["The measured volume is a single paper's, mostly at room temperature, and other papers' can differ from it by 1 or 2%.", "A calculated cell leaves out zero-point and thermal expansion, unless its method names them.", "The starting structure is a measured one from the Crystallography Open Database, with 2 atoms in the primitive cell.", "Our PAW files hold the 4f electrons of Tm in the core, as those of a trivalent ion, so its 4f moments and levels are left out unless a method treats that shell by name.", "A method without structure_from relaxed the crystal itself. Its time sums all of its runs on this crystal, with any search of magnetic orders. A method with structure_from starts from that ground state, whose runs its time leaves out, and so does one with relaxed_again_from, which then relaxes the crystal by its own method. Runs on elements and free atoms, which many crystals share, are mostly left out too. Machines differ, so like runs' times can differ severalfold. K-points are counted before symmetry."], "measured": [{"quantity": "volume", "value": 21.81, "conditions": "at an unlisted temperature", "source": "McMasters et al., Journal of the Less Common Metals, 1971; COD 1510316"}, {"quantity": "a", "value": 3.52, "conditions": "at an unlisted temperature", "source": "McMasters et al., Journal of the Less Common Metals, 1971; COD 1510316"}], "calculated": {"learned potentials": [{"method": "MACE-MPA-0 (a learned potential that was trained on PBE), at its own relaxed structure and not DFT's", "program": "UPET 0.3.1; MACE 0.3.16; ASE 3.30", "calculation": "a look by learned potentials", "values": {"volume": 22.48}, "minus_measured": {"volume": 0.67}, "vCPU_hours": 0.15, "longest_run": "The learned potentials MACE-MPA-0, PET-MAD, PET-OMat and PET-OMATPES, relaxation in each (1 atom): 28 s on 4 vCPUs (AMD EPYC)", "time_is_shared_with": ["PET-OMat"]}, {"method": "PET-OMat (a learned potential that was trained on PBE), at its own relaxed structure and not DFT's", "program": "UPET 0.3.1; MACE 0.3.16; ASE 3.30", "calculation": "a look by learned potentials", "values": {"volume": 22.41}, "minus_measured": {"volume": 0.6}, "vCPU_hours": 0.15, "longest_run": "The learned potentials MACE-MPA-0, PET-MAD, PET-OMat and PET-OMATPES, relaxation in each (1 atom): 28 s on 4 vCPUs (AMD EPYC)", "time_is_shared_with": ["MACE-MPA-0"]}], "the local density approximation": [{"method": "LDA", "program": "our DFT code", "values": {"volume": 20.62, "a": 3.455}, "minus_measured": {"volume": -1.19, "a": -0.065}, "volume_above_measured_percent": -5.4, "vCPU_hours": 0.048, "longest_run": "Our DFT code, LDA relaxation (2 atoms, 2,000 k-points, 7 steps): 17 s on 4 vCPUs (Intel Xeon)"}], "GGAs": [{"method": "AM05", "program": "VASP 6.6.1", "values": {"volume": 21.38, "a": 3.497}, "minus_measured": {"volume": -0.43, "a": -0.023}, "volume_above_measured_percent": -2.0}, {"method": "BLYP", "program": "our DFT code", "values": {"volume": 23.5, "a": 3.609}, "minus_measured": {"volume": 1.69, "a": 0.089}, "volume_above_measured_percent": 7.7, "vCPU_hours": 0.058, "longest_run": "Our DFT code, BLYP relaxation (2 atoms, 2,048 k-points, 8 steps): 20 s on 4 vCPUs (Intel Xeon)"}, {"method": "PBE", "program": "VASP 6.6.1", "values": {"volume": 22.43, "a": 3.553}, "minus_measured": {"volume": 0.62, "a": 0.033}, "volume_above_measured_percent": 2.8}, {"method": "PBE", "program": "our DFT code", "values": {"volume": 22.41, "a": 3.552}, "minus_measured": {"volume": 0.6, "a": 0.032}, "volume_above_measured_percent": 2.8, "vCPU_hours": 0.047, "longest_run": "Our DFT code, PBE relaxation (2 atoms, 2,048 k-points, 7 steps): 16 s on 4 vCPUs (Intel Xeon)"}, {"method": "PBEsol", "program": "our DFT code", "values": {"volume": 21.34, "a": 3.495}, "minus_measured": {"volume": -0.47, "a": -0.025}, "volume_above_measured_percent": -2.2, "vCPU_hours": 0.044, "longest_run": "Our DFT code, PBEsol relaxation (2 atoms, 5,324 k-points, 4 steps): 14 s on 4 vCPUs (Intel Xeon)"}, {"method": "PBEsol", "program": "VASP 6.6.1", "values": {"volume": 21.36, "a": 3.496}, "minus_measured": {"volume": -0.45, "a": -0.024}, "volume_above_measured_percent": -2.1}, {"method": "revPBE", "program": "our DFT code", "values": {"volume": 22.91, "a": 3.578}, "minus_measured": {"volume": 1.1, "a": 0.058}, "volume_above_measured_percent": 5.0, "vCPU_hours": 0.043, "longest_run": "Our DFT code, revPBE relaxation (2 atoms, 2,048 k-points, 7 steps): 12 s on 4 vCPUs (Intel Xeon)"}, {"method": "RPBE", "program": "our DFT code", "values": {"volume": 23.1, "a": 3.588}, "minus_measured": {"volume": 1.29, "a": 0.068}, "volume_above_measured_percent": 5.9, "vCPU_hours": 0.05, "longest_run": "Our DFT code, RPBE relaxation (2 atoms, 2,048 k-points, 7 steps): 17 s on 4 vCPUs (Intel Xeon)"}], "GGAs with dispersion forces": [{"method": "BEEF-vdW", "program": "VASP 6.6.1", "values": {"volume": 22.78, "a": 3.572}, "minus_measured": {"volume": 0.97, "a": 0.052}, "volume_above_measured_percent": 4.5}, {"method": "optB86b-vdW", "program": "VASP 6.6.1", "values": {"volume": 21.76, "a": 3.517}, "minus_measured": {"volume": -0.05, "a": -0.003}, "volume_above_measured_percent": -0.2}, {"method": "optB88-vdW", "program": "VASP 6.6.1", "values": {"volume": 22.14, "a": 3.538}, "minus_measured": {"volume": 0.33, "a": 0.018}, "volume_above_measured_percent": 1.5}, {"method": "PBE+D3", "program": "our DFT code", "values": {"volume": 21.57, "a": 3.507}, "minus_measured": {"volume": -0.24, "a": -0.013}, "volume_above_measured_percent": -1.1, "vCPU_hours": 0.046, "longest_run": "Our DFT code, PBE+D3 relaxation (2 atoms, 2,048 k-points, 7 steps): 15 s on 4 vCPUs (Intel Xeon)"}, {"method": "rev-vdW-DF2", "program": "VASP 6.6.1", "values": {"volume": 21.83, "a": 3.521}, "minus_measured": {"volume": 0.02, "a": 0.001}, "volume_above_measured_percent": 0.1}, {"method": "revPBE+D3", "program": "our DFT code", "values": {"volume": 21.33, "a": 3.494}, "minus_measured": {"volume": -0.48, "a": -0.026}, "volume_above_measured_percent": -2.2, "vCPU_hours": 0.046, "longest_run": "Our DFT code, revPBE+D3 relaxation (2 atoms, 2,048 k-points, 7 steps): 13 s on 4 vCPUs (Intel Xeon)"}, {"method": "rVV10", "program": "VASP 6.6.1", "values": {"volume": 22.86, "a": 3.576}, "minus_measured": {"volume": 1.05, "a": 0.056}, "volume_above_measured_percent": 4.8}, {"method": "vdW-DF-cx", "program": "VASP 6.6.1", "values": {"volume": 21.45, "a": 3.501}, "minus_measured": {"volume": -0.36, "a": -0.019}, "volume_above_measured_percent": -1.6}, {"method": "vdW-DF2", "program": "VASP 6.6.1", "values": {"volume": 24.23, "a": 3.646}, "minus_measured": {"volume": 2.42, "a": 0.126}, "volume_above_measured_percent": 11.1}, {"method": "vdW-DF3-opt2", "program": "VASP 6.6.1", "values": {"volume": 21.73, "a": 3.516}, "minus_measured": {"volume": -0.08, "a": -0.004}, "volume_above_measured_percent": -0.4}], "meta-GGAs": [{"method": "LAK", "program": "VASP 6.6.1", "values": {"volume": 22.87, "a": 3.576}, "minus_measured": {"volume": 1.06, "a": 0.056}, "volume_above_measured_percent": 4.9}, {"method": "MS2", "program": "VASP 6.6.1", "values": {"volume": 21.38, "a": 3.497}, "minus_measured": {"volume": -0.43, "a": -0.023}, "volume_above_measured_percent": -2.0}, {"method": "OFR2", "program": "VASP 6.6.1", "values": {"volume": 21.36, "a": 3.496}, "minus_measured": {"volume": -0.45, "a": -0.024}, "volume_above_measured_percent": -2.0}, {"method": "revTPSS", "program": "VASP 6.6.1", "values": {"volume": 21.53, "a": 3.505}, "minus_measured": {"volume": -0.28, "a": -0.015}, "volume_above_measured_percent": -1.3}, {"method": "r²SCAN", "program": "our DFT code", "values": {"volume": 21.82, "a": 3.521}, "minus_measured": {"volume": 0.01, "a": 0.001}, "volume_above_measured_percent": 0.0}, {"method": "r²SCAN", "program": "VASP 6.6.1", "values": {"volume": 21.85, "a": 3.522}, "minus_measured": {"volume": 0.04, "a": 0.002}, "volume_above_measured_percent": 0.2}, {"method": "r²SCAN+D3", "program": "our DFT code", "values": {"volume": 21.45, "a": 3.501}, "minus_measured": {"volume": -0.36, "a": -0.019}, "volume_above_measured_percent": -1.6, "vCPU_hours": 0.068, "longest_run": "Our DFT code, r²SCAN+D3 relaxation (2 atoms, 5,324 k-points, 5 steps): 13 s on 4 vCPUs (Intel Xeon)"}, {"method": "r²SCAN+D4", "program": "our DFT code", "values": {"volume": 21.62, "a": 3.51}, "minus_measured": {"volume": -0.19, "a": -0.01}, "volume_above_measured_percent": -0.9, "vCPU_hours": 0.066, "longest_run": "Our DFT code, r²SCAN+D4 relaxation (2 atoms, 5,324 k-points, 5 steps): 15 s on 4 vCPUs (Intel Xeon)"}, {"method": "r²SCAN+rVV10", "program": "our DFT code", "values": {"volume": 21.47, "a": 3.502}, "minus_measured": {"volume": -0.34, "a": -0.018}, "volume_above_measured_percent": -1.5}, {"method": "SCAN", "program": "VASP 6.6.1", "values": {"volume": 21.21, "a": 3.488}, "minus_measured": {"volume": -0.6, "a": -0.032}, "volume_above_measured_percent": -2.7}], "hybrid functionals": [{"method": "B3LYP", "program": "our DFT code", "values": {"volume": 22.98, "a": 3.582}, "minus_measured": {"volume": 1.17, "a": 0.062}, "volume_above_measured_percent": 5.4, "vCPU_hours": 1.0, "longest_run": "Our DFT code, B3LYP relaxation (2 atoms, 11×11×11 k-mesh, 5 steps): 3.6 min on 16 vCPUs (AMD EPYC)"}, {"method": "HSE06", "program": "our DFT code", "values": {"volume": 22.13, "a": 3.537}, "minus_measured": {"volume": 0.32, "a": 0.017}, "volume_above_measured_percent": 1.5, "vCPU_hours": 0.85, "longest_run": "Our DFT code, HSE06 relaxation (2 atoms, 11×11×11 k-mesh, 4 steps): 2.8 min on 16 vCPUs (AMD EPYC)"}, {"method": "HSE06+D3", "program": "our DFT code", "values": {"volume": 20.94, "a": 3.473}, "minus_measured": {"volume": -0.87, "a": -0.047}, "volume_above_measured_percent": -4.0, "vCPU_hours": 0.92, "longest_run": "Our DFT code, HSE06+D3 relaxation (2 atoms, 11×11×11 k-mesh, 5 steps): 3.1 min on 16 vCPUs (AMD EPYC)"}, {"method": "HSEsol", "program": "our DFT code", "values": {"volume": 21.43, "a": 3.5}, "minus_measured": {"volume": -0.38, "a": -0.02}, "volume_above_measured_percent": -1.7, "vCPU_hours": 0.77, "longest_run": "Our DFT code, HSEsol relaxation (2 atoms, 11×11×11 k-mesh, 4 steps): 2.6 min on 16 vCPUs (AMD EPYC)"}, {"method": "PBE0", "program": "our DFT code", "values": {"volume": 22.13, "a": 3.537}, "minus_measured": {"volume": 0.32, "a": 0.017}, "volume_above_measured_percent": 1.5, "vCPU_hours": 0.81, "longest_run": "Our DFT code, PBE0 relaxation (2 atoms, 11×11×11 k-mesh, 4 steps): 2.8 min on 16 vCPUs (AMD EPYC)"}, {"method": "r²SCAN0", "program": "our DFT code", "values": {"volume": 21.78, "a": 3.518}, "minus_measured": {"volume": -0.03, "a": -0.002}, "volume_above_measured_percent": -0.1, "vCPU_hours": 0.89, "longest_run": "Our DFT code, r²SCAN0 relaxation (2 atoms, 11×11×11 k-mesh, 4 steps): 3.0 min on 16 vCPUs (AMD EPYC)"}, {"method": "r²SCANh", "program": "our DFT code", "values": {"volume": 21.77, "a": 3.518}, "minus_measured": {"volume": -0.04, "a": -0.002}, "volume_above_measured_percent": -0.2, "vCPU_hours": 1.0, "longest_run": "Our DFT code, r²SCANh relaxation (2 atoms, 11×11×11 k-mesh, 4 steps): 3.6 min on 16 vCPUs (AMD EPYC)"}]}, "without_a_value": [{"methods": ["HSE06 in VASP"], "why": "Our set-up doesn't run it."}, {"methods": ["r²SCAN in ABINIT"], "why": "Our set-up doesn't run it."}, {"methods": ["r²SCAN-L in VASP"], "why": "Our set-up doesn't run it."}]}